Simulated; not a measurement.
{"formula": "BiOCl", "space_group": "P4/nmm", "property": "cell", "units": {"volume": "Å³ per atom", "a": "Å", "c": "Å"}, "notes": ["The measured volume is a single paper's, mostly at room temperature, and other papers' can differ from it by 1 or 2%.", "A calculated cell leaves out zero-point and thermal expansion, unless its method names them.", "The starting structure is a measured one from the Crystallography Open Database, with 6 atoms in the primitive cell.", "A method without structure_from relaxed the crystal itself. Its time sums all of its runs on this crystal, with any search of magnetic orders. A method with structure_from starts from that ground state, whose runs its time leaves out, and so does one with relaxed_again_from, which then relaxes the crystal by its own method. Runs on elements and free atoms, which many crystals share, are mostly left out too. Machines differ, so like runs' times can differ severalfold. K-points are counted before symmetry."], "caution": "Some of these results are doubtful; see the notes after them.", "measured": [{"quantity": "volume", "value": 18.5, "conditions": "at an unlisted temperature", "source": "Biswas et al., Crystal Growth & Design, 2013; COD 4509949"}, {"quantity": "a", "value": 3.886, "conditions": "at an unlisted temperature", "source": "Biswas et al., Crystal Growth & Design, 2013; COD 4509949"}, {"quantity": "c", "value": 7.349, "conditions": "at an unlisted temperature", "source": "Biswas et al., Crystal Growth & Design, 2013; COD 4509949"}], "calculated": {"the local density approximation": [{"method": "LDA", "program": "our DFT code", "values": {"volume": 17.71, "a": 3.851, "c": 7.169}, "minus_measured": {"volume": -0.79, "a": -0.035, "c": -0.18}, "volume_above_measured_percent": -4.2, "vCPU_hours": 0.039, "longest_run": "Our DFT code, LDA relaxation (6 atoms, 72 k-points, 10 steps): 13 s on 4 vCPUs (Intel Xeon)"}], "GGAs": [{"method": "BLYP", "program": "our DFT code", "caution": "Some of these results are doubtful; see the notes after them.", "values": {"volume": 32.83}, "minus_measured": {"volume": 14.33}, "volume_above_measured_percent": 77.5, "vCPU_hours": 0.15, "longest_run": "Our DFT code, BLYP relaxation (6 atoms, 196 k-points, 19 steps): 75 s on 4 vCPUs (Intel Xeon)"}, {"method": "PBE", "program": "VASP 6.6.1", "values": {"volume": 20.79, "a": 3.911, "c": 8.156}, "minus_measured": {"volume": 2.29, "a": 0.025, "c": 0.807}, "volume_above_measured_percent": 12.4}, {"method": "PBE", "program": "our DFT code", "values": {"volume": 20.84, "a": 3.909, "c": 8.185}, "minus_measured": {"volume": 2.34, "a": 0.023, "c": 0.836}, "volume_above_measured_percent": 12.7, "vCPU_hours": 0.042, "longest_run": "Our DFT code, PBE relaxation (6 atoms, 72 k-points, 16 steps): 23 s on 4 vCPUs (Intel Xeon)"}, {"method": "PBEsol", "program": "our DFT code", "values": {"volume": 18.48, "a": 3.879, "c": 7.371}, "minus_measured": {"volume": -0.02, "a": -0.007, "c": 0.022}, "volume_above_measured_percent": -0.1, "vCPU_hours": 0.038, "longest_run": "Our DFT code, PBEsol relaxation (6 atoms, 72 k-points, 9 steps): 12 s on 4 vCPUs (Intel Xeon)"}, {"method": "PBEsol", "program": "VASP 6.6.1", "values": {"volume": 18.49, "a": 3.881, "c": 7.369}, "minus_measured": {"volume": -0.01, "a": -0.005, "c": 0.02}, "volume_above_measured_percent": 0.0}, {"method": "revPBE", "program": "our DFT code", "caution": "Some of these results are doubtful; see the notes after them.", "values": {"volume": 26.03, "a": 3.925, "c": 10.138}, "minus_measured": {"volume": 7.53, "a": 0.039, "c": 2.789}, "volume_above_measured_percent": 40.8, "vCPU_hours": 0.086, "longest_run": "Our DFT code, revPBE relaxation (6 atoms, 72 k-points, 27 steps): 57 s on 4 vCPUs (Intel Xeon)"}, {"method": "RPBE", "program": "our DFT code", "caution": "Some of these results are doubtful; see the notes after them.", "values": {"volume": 24.61, "a": 3.936, "c": 9.53}, "minus_measured": {"volume": 6.11, "a": 0.05, "c": 2.181}, "volume_above_measured_percent": 33.1, "vCPU_hours": 0.068, "longest_run": "Our DFT code, RPBE relaxation (6 atoms, 72 k-points, 20 steps): 40 s on 4 vCPUs (Intel Xeon)"}], "GGAs with dispersion forces": [{"method": "BEEF-vdW", "program": "VASP 6.6.1", "values": {"volume": 20.88, "a": 3.939, "c": 8.073}, "minus_measured": {"volume": 2.38, "a": 0.053, "c": 0.724}, "volume_above_measured_percent": 12.9}, {"method": "optB86b-vdW", "program": "VASP 6.6.1", "values": {"volume": 18.78, "a": 3.909, "c": 7.373}, "minus_measured": {"volume": 0.28, "a": 0.023, "c": 0.024}, "volume_above_measured_percent": 1.5}, {"method": "optB88-vdW", "program": "VASP 6.6.1", "values": {"volume": 19.08, "a": 3.926, "c": 7.429}, "minus_measured": {"volume": 0.58, "a": 0.04, "c": 0.08}, "volume_above_measured_percent": 3.2}, {"method": "PBE+D3", "program": "our DFT code", "values": {"volume": 18.69, "a": 3.906, "c": 7.348}, "minus_measured": {"volume": 0.19, "a": 0.02, "c": -0.001}, "volume_above_measured_percent": 1.0, "vCPU_hours": 0.038, "longest_run": "Our DFT code, PBE+D3 relaxation (6 atoms, 72 k-points, 9 steps): 12 s on 4 vCPUs (Intel Xeon)"}, {"method": "rev-vdW-DF2", "program": "VASP 6.6.1", "values": {"volume": 18.86, "a": 3.914, "c": 7.389}, "minus_measured": {"volume": 0.36, "a": 0.028, "c": 0.04}, "volume_above_measured_percent": 2.0}, {"method": "revPBE+D3", "program": "our DFT code", "values": {"volume": 18.49, "a": 3.908, "c": 7.263}, "minus_measured": {"volume": -0.01, "a": 0.022, "c": -0.086}, "volume_above_measured_percent": -0.1, "vCPU_hours": 0.027, "longest_run": "Our DFT code, revPBE+D3 relaxation (6 atoms, 72 k-points, 9 steps): 9 s on 4 vCPUs (AMD EPYC)"}, {"method": "rVV10", "program": "VASP 6.6.1", "values": {"volume": 19.32, "a": 3.958, "c": 7.402}, "minus_measured": {"volume": 0.82, "a": 0.072, "c": 0.053}, "volume_above_measured_percent": 4.5}, {"method": "vdW-DF-cx", "program": "VASP 6.6.1", "values": {"volume": 18.49, "a": 3.894, "c": 7.317}, "minus_measured": {"volume": -0.01, "a": 0.008, "c": -0.032}, "volume_above_measured_percent": 0.0}, {"method": "vdW-DF2", "program": "VASP 6.6.1", "values": {"volume": 20.78, "a": 4.016, "c": 7.729}, "minus_measured": {"volume": 2.28, "a": 0.13, "c": 0.38}, "volume_above_measured_percent": 12.3}, {"method": "vdW-DF3-opt2", "program": "VASP 6.6.1", "values": {"volume": 18.71, "a": 3.91, "c": 7.346}, "minus_measured": {"volume": 0.21, "a": 0.024, "c": -0.003}, "volume_above_measured_percent": 1.2}], "meta-GGAs": [{"method": "LAK", "program": "VASP 6.6.1", "values": {"volume": 19.79, "a": 3.956, "c": 7.586}, "minus_measured": {"volume": 1.29, "a": 0.07, "c": 0.237}, "volume_above_measured_percent": 7.0}, {"method": "MS2", "program": "VASP 6.6.1", "values": {"volume": 18.98, "a": 3.881, "c": 7.56}, "minus_measured": {"volume": 0.48, "a": -0.005, "c": 0.211}, "volume_above_measured_percent": 2.6}, {"method": "revTPSS", "program": "VASP 6.6.1", "values": {"volume": 18.93, "a": 3.903, "c": 7.454}, "minus_measured": {"volume": 0.43, "a": 0.017, "c": 0.105}, "volume_above_measured_percent": 2.3}, {"method": "r²SCAN", "program": "our DFT code", "values": {"volume": 19.16, "a": 3.894, "c": 7.581}, "minus_measured": {"volume": 0.66, "a": 0.008, "c": 0.232}, "volume_above_measured_percent": 3.6, "vCPU_hours": 0.047, "longest_run": "Our DFT code, r²SCAN relaxation (6 atoms, 72 k-points, 6 steps): 11 s on 4 vCPUs (Intel Xeon 6975P-C)"}, {"method": "r²SCAN", "program": "VASP 6.6.1", "values": {"volume": 19.15, "a": 3.896, "c": 7.569}, "minus_measured": {"volume": 0.65, "a": 0.01, "c": 0.22}, "volume_above_measured_percent": 3.5}, {"method": "r²SCAN", "program": "ABINIT 10.8.3", "values": {"volume": 19.2, "a": 3.896, "c": 7.591}, "minus_measured": {"volume": 0.7, "a": 0.01, "c": 0.242}, "volume_above_measured_percent": 3.8}, {"method": "r²SCAN+D3", "program": "our DFT code", "values": {"volume": 18.61, "a": 3.886, "c": 7.393}, "minus_measured": {"volume": 0.11, "a": 0.0, "c": 0.044}, "volume_above_measured_percent": 0.6, "vCPU_hours": 0.046, "longest_run": "Our DFT code, r²SCAN+D3 relaxation (6 atoms, 72 k-points, 8 steps): 12 s on 4 vCPUs (AMD EPYC)"}, {"method": "r²SCAN+D4", "program": "our DFT code", "values": {"volume": 18.72, "a": 3.888, "c": 7.43}, "minus_measured": {"volume": 0.22, "a": 0.002, "c": 0.081}, "volume_above_measured_percent": 1.2, "vCPU_hours": 0.044, "longest_run": "Our DFT code, r²SCAN+D4 relaxation (6 atoms, 72 k-points, 7 steps): 9 s on 4 vCPUs (Intel Xeon 6975P-C)"}, {"method": "r²SCAN+rVV10", "program": "our DFT code", "values": {"volume": 18.57, "a": 3.887, "c": 7.377}, "minus_measured": {"volume": 0.07, "a": 0.001, "c": 0.028}, "volume_above_measured_percent": 0.4, "vCPU_hours": 0.071, "longest_run": "Our DFT code, r²SCAN+rVV10 single point (6 atoms, 72 k-points, spin-polarised): 15 s on 4 vCPUs (Intel Xeon 6975P-C)"}, {"method": "SCAN", "program": "VASP 6.6.1", "values": {"volume": 18.95, "a": 3.89, "c": 7.512}, "minus_measured": {"volume": 0.45, "a": 0.004, "c": 0.163}, "volume_above_measured_percent": 2.4}], "hybrid functionals": [{"method": "B3LYP", "program": "our DFT code", "caution": "Some of these results are doubtful; see the notes after them.", "values": {"volume": 22.57, "a": 3.909, "c": 8.863}, "minus_measured": {"volume": 4.07, "a": 0.023, "c": 1.514}, "volume_above_measured_percent": 22.0, "vCPU_hours": 2.2, "longest_run": "Our DFT code, B3LYP relaxation (6 atoms, 32 k-points, 15 steps): 7.7 min on 16 vCPUs (Intel Xeon)"}, {"method": "HSE06", "program": "our DFT code", "values": {"volume": 19.86, "a": 3.869, "c": 7.963}, "minus_measured": {"volume": 1.36, "a": -0.017, "c": 0.614}, "volume_above_measured_percent": 7.4, "vCPU_hours": 0.25, "longest_run": "Our DFT code, HSE06 relaxation (6 atoms, 32 k-points, 8 steps): 34 s on 16 vCPUs (AMD EPYC)"}, {"method": "HSE06", "program": "VASP 6.6.1", "values": {"volume": 19.81, "a": 3.871, "c": 7.933}, "minus_measured": {"volume": 1.31, "a": -0.015, "c": 0.584}, "volume_above_measured_percent": 7.1}, {"method": "HSE06+D3", "program": "our DFT code", "values": {"volume": 17.96, "a": 3.854, "c": 7.255}, "minus_measured": {"volume": -0.54, "a": -0.032, "c": -0.094}, "volume_above_measured_percent": -2.9, "vCPU_hours": 0.33, "longest_run": "Our DFT code, HSE06+D3 relaxation (6 atoms, 32 k-points, 7 steps): 35 s on 16 vCPUs (AMD EPYC)"}, {"method": "HSEsol", "program": "our DFT code", "values": {"volume": 18.35, "a": 3.848, "c": 7.435}, "minus_measured": {"volume": -0.15, "a": -0.038, "c": 0.086}, "volume_above_measured_percent": -0.8, "vCPU_hours": 0.26, "longest_run": "Our DFT code, HSEsol relaxation (6 atoms, 32 k-points, 7 steps): 28 s on 16 vCPUs (AMD EPYC)"}, {"method": "PBE0", "program": "our DFT code", "values": {"volume": 19.74, "a": 3.87, "c": 7.909}, "minus_measured": {"volume": 1.24, "a": -0.016, "c": 0.56}, "volume_above_measured_percent": 6.7, "vCPU_hours": 0.32, "longest_run": "Our DFT code, PBE0 relaxation (6 atoms, 32 k-points, 9 steps): 54 s on 16 vCPUs (AMD EPYC)"}, {"method": "r²SCAN0", "program": "our DFT code", "values": {"volume": 18.88, "a": 3.866, "c": 7.579}, "minus_measured": {"volume": 0.38, "a": -0.02, "c": 0.23}, "volume_above_measured_percent": 2.1, "vCPU_hours": 0.35, "longest_run": "Our DFT code, r²SCAN0 relaxation (6 atoms, 32 k-points, 8 steps): 56 s on 16 vCPUs (AMD EPYC)"}, {"method": "r²SCANh", "program": "our DFT code", "values": {"volume": 19.04, "a": 3.882, "c": 7.58}, "minus_measured": {"volume": 0.54, "a": -0.004, "c": 0.231}, "volume_above_measured_percent": 2.9, "vCPU_hours": 0.41, "longest_run": "Our DFT code, r²SCANh relaxation (6 atoms, 32 k-points, 6 steps): 41 s on 16 vCPUs (Intel Xeon)"}]}, "without_a_value": [{"methods": ["AM05 in VASP"], "why": "It gave no result. The electrons did not reach self-consistency."}, {"methods": ["r²SCAN-L in VASP"], "why": "Our set-up doesn't run it."}, {"methods": ["OFR2 in VASP"], "why": "Our set-up doesn't run it."}], "notes_on_the_results": {"notes_on_several_methods": [{"methods": ["BLYP", "revPBE", "RPBE", "B3LYP"], "note": "Its relaxation moved far from the starting structure, so its bonding may differ from the real crystal's."}, {"methods": ["BLYP", "revPBE", "RPBE", "B3LYP"], "note": "Its layers, chains or molecules are all but unbound in this functional, so its volume probably depends on where the relaxation stopped."}]}}